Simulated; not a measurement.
{"formula": "Ca3Ga3TaSi2O14", "space_group": "P321", "property": "cell", "units": {"volume": "Å³ per atom", "a": "Å", "c": "Å"}, "notes": ["The measured volume is a single paper's, mostly at room temperature, and other papers' can differ from it by 1 or 2%.", "A calculated cell leaves out zero-point and thermal expansion, unless its method names them.", "The starting structure is a measured one from the Crystallography Open Database, with 23 atoms in the primitive cell.", "A method without structure_from relaxed the crystal itself. Its time sums all of its runs on this crystal, with any search of magnetic orders. A method with structure_from starts from that ground state, whose runs its time leaves out, and so does one with relaxed_again_from, which then relaxes the crystal by its own method. Runs on elements and free atoms, which many crystals share, are mostly left out too. Machines differ, so like runs' times can differ severalfold. K-points are counted before symmetry."], "measured": [{"quantity": "volume", "value": 12.34, "conditions": "at an unlisted temperature", "source": "Zeitschrift für Kristallographie - New Crystal Structures 218, 389, 2003; COD 8100499"}, {"quantity": "a", "value": 8.108, "conditions": "at an unlisted temperature", "source": "Zeitschrift für Kristallographie - New Crystal Structures 218, 389, 2003; COD 8100499"}, {"quantity": "c", "value": 4.985, "conditions": "at an unlisted temperature", "source": "Zeitschrift für Kristallographie - New Crystal Structures 218, 389, 2003; COD 8100499"}], "calculated": {"the local density approximation": [{"method": "LDA", "program": "our DFT code", "values": {"volume": 11.8, "a": 7.982, "c": 4.92}, "minus_measured": {"volume": -0.54, "a": -0.126, "c": -0.065}, "volume_above_measured_percent": -4.3, "vCPU_hours": 0.25, "longest_run": "Our DFT code, LDA single point with band energies (23 atoms, 36 k-points, bands at 54 k-points): 66 s on 4 vCPUs (Intel Xeon)"}], "GGAs": [{"method": "AM05", "program": "VASP 6.6.1", "values": {"volume": 12.36, "a": 8.119, "c": 4.981}, "minus_measured": {"volume": 0.02, "a": 0.011, "c": -0.004}, "volume_above_measured_percent": 0.2}, {"method": "BLYP", "program": "our DFT code", "values": {"volume": 13.14, "a": 8.309, "c": 5.054}, "minus_measured": {"volume": 0.8, "a": 0.201, "c": 0.069}, "volume_above_measured_percent": 6.5, "vCPU_hours": 0.32, "longest_run": "Our DFT code, BLYP relaxation (23 atoms, 36 k-points, 11 steps): 2.6 min on 4 vCPUs (AMD EPYC)"}, {"method": "PBE", "program": "our DFT code", "values": {"volume": 12.75, "a": 8.21, "c": 5.023}, "minus_measured": {"volume": 0.41, "a": 0.102, "c": 0.038}, "volume_above_measured_percent": 3.3, "vCPU_hours": 0.34, "longest_run": "Our DFT code, PBE relaxation (23 atoms, 36 k-points, 7 steps): 2.0 min on 4 vCPUs (AMD EPYC)"}, {"method": "PBEsol", "program": "our DFT code", "values": {"volume": 12.24, "a": 8.085, "c": 4.972}, "minus_measured": {"volume": -0.1, "a": -0.023, "c": -0.013}, "volume_above_measured_percent": -0.8, "vCPU_hours": 0.31, "longest_run": "Our DFT code, PBEsol relaxation (23 atoms, 36 k-points, 7 steps): 1.9 min on 4 vCPUs (Intel Xeon)"}, {"method": "revPBE", "program": "our DFT code", "values": {"volume": 13.09, "a": 8.291, "c": 5.058}, "minus_measured": {"volume": 0.75, "a": 0.183, "c": 0.073}, "volume_above_measured_percent": 6.1, "vCPU_hours": 0.27, "longest_run": "Our DFT code, revPBE relaxation (23 atoms, 36 k-points, 7 steps): 1.8 min on 4 vCPUs (AMD EPYC)"}, {"method": "RPBE", "program": "our DFT code", "values": {"volume": 13.2, "a": 8.316, "c": 5.07}, "minus_measured": {"volume": 0.86, "a": 0.208, "c": 0.085}, "volume_above_measured_percent": 7.0, "vCPU_hours": 0.27, "longest_run": "Our DFT code, RPBE relaxation (23 atoms, 36 k-points, 8 steps): 97 s on 4 vCPUs (AMD EPYC)"}], "GGAs with dispersion forces": [{"method": "BEEF-vdW", "program": "VASP 6.6.1", "values": {"volume": 12.88, "a": 8.242, "c": 5.037}, "minus_measured": {"volume": 0.54, "a": 0.134, "c": 0.052}, "volume_above_measured_percent": 4.4}, {"method": "optB86b-vdW", "program": "VASP 6.6.1", "values": {"volume": 12.4, "a": 8.118, "c": 4.996}, "minus_measured": {"volume": 0.06, "a": 0.01, "c": 0.011}, "volume_above_measured_percent": 0.5}, {"method": "optB88-vdW", "program": "VASP 6.6.1", "values": {"volume": 12.5, "a": 8.146, "c": 5.004}, "minus_measured": {"volume": 0.16, "a": 0.038, "c": 0.019}, "volume_above_measured_percent": 1.3}, {"method": "PBE+D3", "program": "our DFT code", "values": {"volume": 12.43, "a": 8.129, "c": 4.996}, "minus_measured": {"volume": 0.09, "a": 0.021, "c": 0.011}, "volume_above_measured_percent": 0.7, "vCPU_hours": 0.25, "longest_run": "Our DFT code, PBE+D3 relaxation (23 atoms, 36 k-points, 7 steps): 86 s on 4 vCPUs (Intel Xeon)"}, {"method": "rev-vdW-DF2", "program": "VASP 6.6.1", "values": {"volume": 12.44, "a": 8.131, "c": 4.999}, "minus_measured": {"volume": 0.1, "a": 0.023, "c": 0.014}, "volume_above_measured_percent": 0.8}, {"method": "revPBE+D3", "program": "our DFT code", "values": {"volume": 12.46, "a": 8.132, "c": 5.003}, "minus_measured": {"volume": 0.12, "a": 0.024, "c": 0.018}, "volume_above_measured_percent": 0.9, "vCPU_hours": 0.28, "longest_run": "Our DFT code, revPBE+D3 relaxation (23 atoms, 36 k-points, 7 steps): 87 s on 4 vCPUs (Intel Xeon)"}, {"method": "rVV10", "program": "VASP 6.6.1", "values": {"volume": 12.71, "a": 8.192, "c": 5.03}, "minus_measured": {"volume": 0.37, "a": 0.084, "c": 0.045}, "volume_above_measured_percent": 3.0}, {"method": "vdW-DF-cx", "program": "VASP 6.6.1", "values": {"volume": 12.31, "a": 8.096, "c": 4.988}, "minus_measured": {"volume": -0.03, "a": -0.012, "c": 0.003}, "volume_above_measured_percent": -0.2}, {"method": "vdW-DF2", "program": "VASP 6.6.1", "values": {"volume": 13.22, "a": 8.317, "c": 5.075}, "minus_measured": {"volume": 0.88, "a": 0.209, "c": 0.09}, "volume_above_measured_percent": 7.1}, {"method": "vdW-DF3-opt2", "program": "VASP 6.6.1", "values": {"volume": 12.37, "a": 8.114, "c": 4.991}, "minus_measured": {"volume": 0.03, "a": 0.006, "c": 0.006}, "volume_above_measured_percent": 0.3}], "meta-GGAs": [{"method": "LAK", "program": "VASP 6.6.1", "values": {"volume": 12.55, "a": 8.161, "c": 5.004}, "minus_measured": {"volume": 0.21, "a": 0.053, "c": 0.019}, "volume_above_measured_percent": 1.7}, {"method": "MS2", "program": "VASP 6.6.1", "values": {"volume": 12.32, "a": 8.099, "c": 4.987}, "minus_measured": {"volume": -0.02, "a": -0.009, "c": 0.002}, "volume_above_measured_percent": -0.2}, {"method": "revTPSS", "program": "VASP 6.6.1", "values": {"volume": 12.43, "a": 8.118, "c": 5.011}, "minus_measured": {"volume": 0.09, "a": 0.01, "c": 0.026}, "volume_above_measured_percent": 0.8}, {"method": "r²SCAN", "program": "our DFT code", "values": {"volume": 12.31, "a": 8.105, "c": 4.978}, "minus_measured": {"volume": -0.03, "a": -0.003, "c": -0.007}, "volume_above_measured_percent": -0.2, "vCPU_hours": 0.26, "longest_run": "Our DFT code, r²SCAN relaxation (23 atoms, 36 k-points, 7 steps): 59 s on 4 vCPUs (AMD EPYC)"}, {"method": "r²SCAN", "program": "VASP 6.6.1", "values": {"volume": 12.32, "a": 8.105, "c": 4.981}, "minus_measured": {"volume": -0.02, "a": -0.003, "c": -0.004}, "volume_above_measured_percent": -0.1}, {"method": "r²SCAN+D3", "program": "our DFT code", "values": {"volume": 12.18, "a": 8.068, "c": 4.967}, "minus_measured": {"volume": -0.16, "a": -0.04, "c": -0.018}, "volume_above_measured_percent": -1.3, "vCPU_hours": 0.3, "longest_run": "Our DFT code, r²SCAN+D3 relaxation (23 atoms, 36 k-points, 6 steps): 85 s on 4 vCPUs (AMD EPYC)"}, {"method": "r²SCAN+D4", "program": "our DFT code", "values": {"volume": 12.2, "a": 8.076, "c": 4.968}, "minus_measured": {"volume": -0.14, "a": -0.032, "c": -0.017}, "volume_above_measured_percent": -1.1, "vCPU_hours": 0.35, "longest_run": "Our DFT code, r²SCAN+D4 relaxation (23 atoms, 36 k-points, 6 steps): 2.4 min on 4 vCPUs (Intel Xeon)"}, {"method": "r²SCAN+rVV10", "program": "our DFT code", "values": {"volume": 12.17, "a": 8.067, "c": 4.968}, "minus_measured": {"volume": -0.17, "a": -0.041, "c": -0.017}, "volume_above_measured_percent": -1.3, "vCPU_hours": 0.49, "longest_run": "Our DFT code, r²SCAN+rVV10 single point (23 atoms, 36 k-points, spin-polarised): 2.2 min on 4 vCPUs (Intel Xeon)"}, {"method": "SCAN", "program": "VASP 6.6.1", "values": {"volume": 12.23, "a": 8.087, "c": 4.968}, "minus_measured": {"volume": -0.11, "a": -0.021, "c": -0.017}, "volume_above_measured_percent": -0.8}], "hybrid functionals": [{"method": "B3LYP", "program": "our DFT code", "values": {"volume": 12.73, "a": 8.218, "c": 5.006}, "minus_measured": {"volume": 0.39, "a": 0.11, "c": 0.021}, "volume_above_measured_percent": 3.2, "vCPU_hours": 0.6, "longest_run": "Our DFT code, B3LYP relaxation (23 atoms, 16 k-points, 6 steps): 50 s on 16 vCPUs (Intel Xeon)"}, {"method": "HSE06", "program": "our DFT code", "values": {"volume": 12.4, "a": 8.132, "c": 4.981}, "minus_measured": {"volume": 0.06, "a": 0.024, "c": -0.004}, "volume_above_measured_percent": 0.5, "vCPU_hours": 1.7, "longest_run": "Our DFT code, HSE06 single point with band energies (23 atoms, 36 k-points, bands at 6 k-points): 2.2 min on 16 vCPUs (Intel Xeon)"}, {"method": "HSE06+D3", "program": "our DFT code", "values": {"volume": 12.05, "a": 8.039, "c": 4.951}, "minus_measured": {"volume": -0.29, "a": -0.069, "c": -0.034}, "volume_above_measured_percent": -2.4, "vCPU_hours": 1.5, "longest_run": "Our DFT code, r²SCAN+rVV10 single point (23 atoms, 36 k-points, spin-polarised): 2.2 min on 4 vCPUs (Intel Xeon)"}, {"method": "HSEsol", "program": "our DFT code", "values": {"volume": 12.05, "a": 8.046, "c": 4.945}, "minus_measured": {"volume": -0.29, "a": -0.062, "c": -0.04}, "volume_above_measured_percent": -2.3, "vCPU_hours": 1.3, "longest_run": "Our DFT code, HSEsol relaxation (23 atoms, 16 k-points, 7 steps): 2.5 min on 16 vCPUs (AMD EPYC)"}, {"method": "PBE0", "program": "our DFT code", "values": {"volume": 12.39, "a": 8.129, "c": 4.98}, "minus_measured": {"volume": 0.05, "a": 0.021, "c": -0.005}, "volume_above_measured_percent": 0.4, "vCPU_hours": 0.78, "longest_run": "Our DFT code, PBE0 relaxation (23 atoms, 16 k-points, 5 steps): 77 s on 16 vCPUs (Intel Xeon)"}, {"method": "r²SCAN0", "program": "our DFT code", "values": {"volume": 12.15, "a": 8.069, "c": 4.956}, "minus_measured": {"volume": -0.19, "a": -0.039, "c": -0.029}, "volume_above_measured_percent": -1.5, "vCPU_hours": 0.64, "longest_run": "Our DFT code, r²SCAN0 relaxation (23 atoms, 16 k-points, 6 steps): 45 s on 16 vCPUs (AMD EPYC)"}, {"method": "r²SCANh", "program": "our DFT code", "values": {"volume": 12.25, "a": 8.091, "c": 4.97}, "minus_measured": {"volume": -0.09, "a": -0.017, "c": -0.015}, "volume_above_measured_percent": -0.7, "vCPU_hours": 0.58, "longest_run": "Our DFT code, r²SCANh single point with band energies (23 atoms, 36 k-points, bands at 5 k-points): 57 s on 16 vCPUs (Intel Xeon)"}]}, "without_a_value": [{"methods": ["OFR2 in VASP"], "why": "Our set-up doesn't run it."}]}